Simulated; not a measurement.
{"formula": "Ca4GdO(BO3)3", "space_group": "Cm", "property": "cell", "units": {"volume": "Å³ per atom", "a": "Å", "b": "Å", "c": "Å", "β": "degrees"}, "notes": ["The measured volume is a single paper's, mostly at room temperature, and other papers' can differ from it by 1 or 2%.", "A calculated cell leaves out zero-point and thermal expansion, unless its method names them.", "The starting structure is a measured one from the Crystallography Open Database, with 18 atoms in the primitive cell.", "Each ground state has the lowest of a few collinear magnetic orders, which needn't be the real crystal's.", "The measured cell has been carried to the calculated one's setting, which needn't be its paper's.", "A method without structure_from relaxed the crystal itself. Its time sums all of its runs on this crystal, with any search of magnetic orders. A method with structure_from starts from that ground state, whose runs its time leaves out, and so does one with relaxed_again_from, which then relaxes the crystal by its own method. Runs on elements and free atoms, which many crystals share, are mostly left out too. Machines differ, so like runs' times can differ severalfold. K-points are counted before symmetry."], "measured": [{"quantity": "volume", "value": 12.49, "conditions": "at an unlisted temperature", "source": "Mougel et al., Journal of Materials Chemistry, 1998; COD 7209446"}, {"quantity": "a", "value": 8.078, "conditions": "at an unlisted temperature", "source": "Mougel et al., Journal of Materials Chemistry, 1998; COD 7209446"}, {"quantity": "b", "value": 15.981, "conditions": "at an unlisted temperature", "source": "Mougel et al., Journal of Materials Chemistry, 1998; COD 7209446"}, {"quantity": "c", "value": 3.552, "conditions": "at an unlisted temperature", "source": "Mougel et al., Journal of Materials Chemistry, 1998; COD 7209446"}, {"quantity": "β", "value": 101.26, "conditions": "at an unlisted temperature", "source": "Mougel et al., Journal of Materials Chemistry, 1998; COD 7209446"}], "calculated": {"the local density approximation": [{"method": "LDA", "program": "our DFT code", "values": {"volume": 11.89, "a": 7.95, "b": 15.735, "c": 3.488, "β": 101.18}, "minus_measured": {"volume": -0.6, "a": -0.128, "b": -0.246, "c": -0.064, "β": -0.08}, "volume_above_measured_percent": -4.8, "magnetic_order": "antiferromagnetic", "vCPU_hours": 1.5, "longest_run": "Our DFT code, LDA single point with band energies (36 atoms, 96 k-points, bands at 30 k-points, spin-polarised): 98 s on 16 vCPUs (Intel Xeon)"}], "GGAs": [{"method": "AM05", "program": "VASP 6.6.1", "values": {"volume": 12.46, "a": 8.07, "b": 15.993, "c": 3.544, "β": 101.28}, "minus_measured": {"volume": -0.03, "a": -0.008, "b": 0.012, "c": -0.008, "β": 0.02}, "volume_above_measured_percent": -0.3, "magnetic_order": "ferromagnetic, undecided"}, {"method": "BLYP", "program": "our DFT code", "values": {"volume": 13.16, "a": 8.208, "b": 16.315, "c": 3.608, "β": 101.26}, "minus_measured": {"volume": 0.67, "a": 0.13, "b": 0.334, "c": 0.056, "β": 0.0}, "volume_above_measured_percent": 5.4, "magnetic_order": "antiferromagnetic", "vCPU_hours": 1.3, "longest_run": "Our DFT code, BLYP single point with band energies (36 atoms, 90 k-points, bands at 68 k-points, spin-polarised): 81 s on 16 vCPUs (AMD EPYC)"}, {"method": "PBE", "program": "our DFT code", "values": {"volume": 12.83, "a": 8.141, "b": 16.159, "c": 3.58, "β": 101.3}, "minus_measured": {"volume": 0.34, "a": 0.063, "b": 0.178, "c": 0.028, "β": 0.04}, "volume_above_measured_percent": 2.7, "magnetic_order": "antiferromagnetic", "vCPU_hours": 2.1, "longest_run": "Our DFT code, PBE single point with band energies (36 atoms, 96 k-points, bands at 106 k-points, spin-polarised): 2.5 min on 16 vCPUs (AMD EPYC)"}, {"method": "PBEsol", "program": "our DFT code", "values": {"volume": 12.34, "a": 8.044, "b": 15.937, "c": 3.533, "β": 101.22}, "minus_measured": {"volume": -0.15, "a": -0.034, "b": -0.044, "c": -0.019, "β": -0.04}, "volume_above_measured_percent": -1.2, "magnetic_order": "antiferromagnetic", "vCPU_hours": 2.3, "longest_run": "Our DFT code, PBEsol single point with band energies (36 atoms, 96 k-points, bands at 116 k-points, spin-polarised): 2.5 min on 16 vCPUs (AMD EPYC)"}, {"method": "revPBE", "program": "our DFT code", "values": {"volume": 13.19, "a": 8.213, "b": 16.312, "c": 3.614, "β": 101.37}, "minus_measured": {"volume": 0.7, "a": 0.135, "b": 0.331, "c": 0.062, "β": 0.11}, "volume_above_measured_percent": 5.6, "magnetic_order": "antiferromagnetic", "vCPU_hours": 2.2, "longest_run": "Our DFT code, revPBE single point with band energies (36 atoms, 96 k-points, bands at 29 k-points, spin-polarised): 2.9 min on 16 vCPUs (Intel Xeon)"}, {"method": "RPBE", "program": "our DFT code", "values": {"volume": 13.31, "a": 8.237, "b": 16.364, "c": 3.626, "β": 101.41}, "minus_measured": {"volume": 0.82, "a": 0.159, "b": 0.383, "c": 0.074, "β": 0.15}, "volume_above_measured_percent": 6.5, "magnetic_order": "antiferromagnetic", "vCPU_hours": 2.1, "longest_run": "Our DFT code, RPBE single point with band energies (36 atoms, 96 k-points, bands at 106 k-points, spin-polarised): 3.3 min on 16 vCPUs (Intel Xeon)"}], "GGAs with dispersion forces": [{"method": "BEEF-vdW", "program": "VASP 6.6.1", "values": {"volume": 12.99, "a": 8.17, "b": 16.235, "c": 3.596, "β": 101.27}, "minus_measured": {"volume": 0.5, "a": 0.092, "b": 0.254, "c": 0.044, "β": 0.01}, "volume_above_measured_percent": 4.0, "magnetic_order": "ferromagnetic, undecided"}, {"method": "optB86b-vdW", "program": "VASP 6.6.1", "values": {"volume": 12.49, "a": 8.073, "b": 16.017, "c": 3.544, "β": 101.17}, "minus_measured": {"volume": 0.0, "a": -0.005, "b": 0.036, "c": -0.008, "β": -0.09}, "volume_above_measured_percent": 0.0, "magnetic_order": "ferromagnetic, undecided"}, {"method": "optB88-vdW", "program": "VASP 6.6.1", "values": {"volume": 12.56, "a": 8.088, "b": 16.057, "c": 3.55, "β": 101.14}, "minus_measured": {"volume": 0.07, "a": 0.01, "b": 0.076, "c": -0.002, "β": -0.12}, "volume_above_measured_percent": 0.6, "magnetic_order": "ferromagnetic, undecided"}, {"method": "PBE+D3", "program": "our DFT code", "values": {"volume": 12.51, "a": 8.077, "b": 16.023, "c": 3.548, "β": 101.2}, "minus_measured": {"volume": 0.02, "a": -0.001, "b": 0.042, "c": -0.004, "β": -0.06}, "volume_above_measured_percent": 0.2, "magnetic_order": "antiferromagnetic", "vCPU_hours": 1.9, "longest_run": "Our DFT code, PBE+D3 single point with band energies (36 atoms, 96 k-points, bands at 106 k-points, spin-polarised): 2.4 min on 16 vCPUs (AMD EPYC)"}, {"method": "rev-vdW-DF2", "program": "VASP 6.6.1", "values": {"volume": 12.52, "a": 8.08, "b": 16.033, "c": 3.547, "β": 101.17}, "minus_measured": {"volume": 0.03, "a": 0.002, "b": 0.052, "c": -0.005, "β": -0.09}, "volume_above_measured_percent": 0.2, "magnetic_order": "ferromagnetic, undecided"}, {"method": "revPBE+D3", "program": "our DFT code", "values": {"volume": 12.56, "a": 8.088, "b": 16.05, "c": 3.549, "β": 101.13}, "minus_measured": {"volume": 0.07, "a": 0.01, "b": 0.069, "c": -0.003, "β": -0.13}, "volume_above_measured_percent": 0.5, "magnetic_order": "antiferromagnetic", "vCPU_hours": 2.7, "longest_run": "Our DFT code, revPBE+D3 single point with band energies (36 atoms, 96 k-points, bands at 106 k-points, spin-polarised): 3.4 min on 16 vCPUs (Intel Xeon)"}, {"method": "rVV10", "program": "VASP 6.6.1", "values": {"volume": 12.72, "a": 8.12, "b": 16.121, "c": 3.566, "β": 101.13}, "minus_measured": {"volume": 0.23, "a": 0.042, "b": 0.14, "c": 0.014, "β": -0.13}, "volume_above_measured_percent": 1.8, "magnetic_order": "ferromagnetic, undecided"}, {"method": "vdW-DF-cx", "program": "VASP 6.6.1", "values": {"volume": 12.42, "a": 8.062, "b": 15.98, "c": 3.538, "β": 101.17}, "minus_measured": {"volume": -0.07, "a": -0.016, "b": -0.001, "c": -0.014, "β": -0.09}, "volume_above_measured_percent": -0.6, "magnetic_order": "ferromagnetic, undecided"}, {"method": "vdW-DF2", "program": "VASP 6.6.1", "values": {"volume": 13.19, "a": 8.211, "b": 16.336, "c": 3.607, "β": 101.16}, "minus_measured": {"volume": 0.7, "a": 0.133, "b": 0.355, "c": 0.055, "β": -0.1}, "volume_above_measured_percent": 5.6, "magnetic_order": "ferromagnetic, undecided"}, {"method": "vdW-DF3-opt2", "program": "VASP 6.6.1", "values": {"volume": 12.45, "a": 8.064, "b": 15.998, "c": 3.54, "β": 101.16}, "minus_measured": {"volume": -0.04, "a": -0.014, "b": 0.017, "c": -0.012, "β": -0.1}, "volume_above_measured_percent": -0.4, "magnetic_order": "ferromagnetic, undecided"}], "meta-GGAs": [{"method": "LAK", "program": "VASP 6.6.1", "values": {"volume": 12.69, "a": 8.112, "b": 16.081, "c": 3.571, "β": 101.32}, "minus_measured": {"volume": 0.2, "a": 0.034, "b": 0.1, "c": 0.019, "β": 0.06}, "volume_above_measured_percent": 1.6, "magnetic_order": "ferromagnetic, undecided"}, {"method": "r²SCAN", "program": "our DFT code", "values": {"volume": 12.5, "a": 8.076, "b": 15.999, "c": 3.553, "β": 101.31}, "minus_measured": {"volume": 0.01, "a": -0.002, "b": 0.018, "c": 0.001, "β": 0.05}, "volume_above_measured_percent": 0.1, "magnetic_order": "antiferromagnetic", "vCPU_hours": 2.3, "longest_run": "Our DFT code, r²SCAN single point with band energies (36 atoms, 96 k-points, bands at 66 k-points, spin-polarised): 1.9 min on 16 vCPUs (AMD EPYC)"}, {"method": "r²SCAN", "program": "VASP 6.6.1", "values": {"volume": 12.48, "a": 8.073, "b": 15.984, "c": 3.551, "β": 101.33}, "minus_measured": {"volume": -0.01, "a": -0.005, "b": 0.003, "c": -0.001, "β": 0.07}, "volume_above_measured_percent": -0.1, "magnetic_order": "ferromagnetic, undecided"}, {"method": "r²SCAN+D3", "program": "our DFT code", "values": {"volume": 12.37, "a": 8.051, "b": 15.937, "c": 3.538, "β": 101.27}, "minus_measured": {"volume": -0.12, "a": -0.027, "b": -0.044, "c": -0.014, "β": 0.01}, "volume_above_measured_percent": -1.0, "magnetic_order": "antiferromagnetic", "vCPU_hours": 3.8, "longest_run": "Our DFT code, r²SCAN+D3 single point with band energies (36 atoms, 96 k-points, bands at 66 k-points, spin-polarised): 3.1 min on 16 vCPUs (Intel Xeon)"}, {"method": "r²SCAN+D4", "program": "our DFT code", "values": {"volume": 12.41, "a": 8.056, "b": 15.953, "c": 3.544, "β": 101.28}, "minus_measured": {"volume": -0.08, "a": -0.022, "b": -0.028, "c": -0.008, "β": 0.02}, "volume_above_measured_percent": -0.7, "magnetic_order": "antiferromagnetic", "vCPU_hours": 3.0, "longest_run": "Our DFT code, r²SCAN+D4 single point with band energies (36 atoms, 96 k-points, bands at 66 k-points, spin-polarised): 2.2 min on 16 vCPUs (AMD EPYC)"}, {"method": "r²SCAN+rVV10", "program": "our DFT code", "values": {"volume": 12.37, "a": 8.05, "b": 15.942, "c": 3.539, "β": 101.26}, "minus_measured": {"volume": -0.12, "a": -0.028, "b": -0.039, "c": -0.013, "β": 0.0}, "volume_above_measured_percent": -1.0, "magnetic_order": "antiferromagnetic", "vCPU_hours": 4.3, "longest_run": "Our DFT code, r²SCAN+rVV10 single point with band energies (36 atoms, 96 k-points, bands at 116 k-points, spin-polarised): 3.4 min on 16 vCPUs (AMD EPYC)"}], "hybrid functionals": [{"method": "B3LYP", "program": "our DFT code", "values": {"volume": 12.85, "a": 8.144, "b": 16.168, "c": 3.581, "β": 101.29}, "minus_measured": {"volume": 0.36, "a": 0.066, "b": 0.187, "c": 0.029, "β": 0.03}, "volume_above_measured_percent": 2.8, "magnetic_order": "antiferromagnetic", "vCPU_hours": 18, "longest_run": "Our DFT code, B3LYP relaxation (18 atoms, 18 k-points, spin-polarised, 8 steps): 21 min on 16 vCPUs (Intel Xeon)"}, {"method": "HSE06", "program": "our DFT code", "values": {"volume": 12.57, "a": 8.09, "b": 16.032, "c": 3.559, "β": 101.35}, "minus_measured": {"volume": 0.08, "a": 0.012, "b": 0.051, "c": 0.007, "β": 0.09}, "volume_above_measured_percent": 0.6, "magnetic_order": "antiferromagnetic", "vCPU_hours": 16, "longest_run": "Our DFT code, HSE06 relaxation (36 atoms, 9 k-points, spin-polarised, 10 steps): 24 min on 16 vCPUs (AMD EPYC)"}, {"method": "HSE06+D3", "program": "our DFT code", "values": {"volume": 12.22, "a": 8.019, "b": 15.877, "c": 3.522, "β": 101.26}, "minus_measured": {"volume": -0.27, "a": -0.059, "b": -0.104, "c": -0.03, "β": 0.0}, "volume_above_measured_percent": -2.2, "magnetic_order": "antiferromagnetic", "vCPU_hours": 24, "longest_run": "Our DFT code, HSE06+D3 relaxation (36 atoms, 10 k-points, spin-polarised, 7 steps): 26 min on 16 vCPUs (AMD EPYC)"}, {"method": "HSEsol", "program": "our DFT code", "values": {"volume": 12.23, "a": 8.022, "b": 15.877, "c": 3.525, "β": 101.3}, "minus_measured": {"volume": -0.26, "a": -0.056, "b": -0.104, "c": -0.027, "β": 0.04}, "volume_above_measured_percent": -2.1, "magnetic_order": "antiferromagnetic", "vCPU_hours": 17, "longest_run": "Our DFT code, HSEsol relaxation (36 atoms, 9 k-points, spin-polarised, 8 steps): 27 min on 16 vCPUs (Intel Xeon)"}, {"method": "PBE0", "program": "our DFT code", "values": {"volume": 12.56, "a": 8.088, "b": 16.029, "c": 3.558, "β": 101.35}, "minus_measured": {"volume": 0.07, "a": 0.01, "b": 0.048, "c": 0.006, "β": 0.09}, "volume_above_measured_percent": 0.6, "magnetic_order": "antiferromagnetic", "vCPU_hours": 16, "longest_run": "Our DFT code, PBE0 relaxation (36 atoms, 9 k-points, spin-polarised, 10 steps): 19 min on 16 vCPUs (AMD EPYC)"}, {"method": "r²SCAN0", "program": "our DFT code", "values": {"volume": 12.39, "a": 8.05, "b": 15.941, "c": 3.545, "β": 101.35}, "minus_measured": {"volume": -0.1, "a": -0.028, "b": -0.04, "c": -0.007, "β": 0.09}, "volume_above_measured_percent": -0.8, "magnetic_order": "antiferromagnetic, undecided", "vCPU_hours": 17, "longest_run": "Our DFT code, r²SCAN0 relaxation (36 atoms, 9 k-points, spin-polarised, 7 steps): 17 min on 16 vCPUs (AMD EPYC)"}, {"method": "r²SCANh", "program": "our DFT code", "values": {"volume": 12.46, "a": 8.065, "b": 15.976, "c": 3.55, "β": 101.32}, "minus_measured": {"volume": -0.03, "a": -0.013, "b": -0.005, "c": -0.002, "β": 0.06}, "volume_above_measured_percent": -0.3, "magnetic_order": "antiferromagnetic", "vCPU_hours": 15, "longest_run": "Our DFT code, r²SCANh relaxation (36 atoms, 9 k-points, spin-polarised, 5 steps): 15 min on 16 vCPUs (Intel Xeon)"}]}, "without_a_value": [{"methods": ["SCAN in VASP"], "why": "Our set-up doesn't run it."}, {"methods": ["revTPSS in VASP"], "why": "Our set-up doesn't run it."}, {"methods": ["MS2 in VASP"], "why": "Our set-up doesn't run it."}, {"methods": ["OFR2 in VASP"], "why": "Our set-up doesn't run it."}]}